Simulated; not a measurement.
{"formula": "ScRu", "space_group": "Pm-3m", "property": "formation and cohesive energy", "units": {"formation energy": "eV per atom", "cohesive energy": "eV per atom"}, "notes": ["A measured enthalpy of formation is usually for about 298 K, and from the elements in their standard states. It includes zero-point motion and the heat that the compound and its elements take up from 0 K, which a calculated formation energy leaves out.", "The measured volume is a single paper's, mostly at room temperature, and other papers' can differ from it by 1 or 2%.", "The starting structure is a measured one from the Crystallography Open Database, with 2 atoms in the primitive cell.", "A method without structure_from relaxed the crystal itself. Its time sums all of its runs on this crystal, with any search of magnetic orders. A method with structure_from starts from that ground state, whose runs its time leaves out, and so does one with relaxed_again_from, which then relaxes the crystal by its own method. Runs on elements and free atoms, which many crystals share, are mostly left out too. Machines differ, so like runs' times can differ severalfold. K-points are counted before symmetry."], "measured": [{"quantity": "enthalpy of formation", "value": -0.461, "conditions": "give or take 0.023, by direct synthesis calorimetry, taken here to be of the form with space group Pm-3m", "source": "Selhaoui and Kleppa, Journal of Alloys and Compounds, 1993"}, {"quantity": "cohesive energy", "value": 5.75, "conditions": "as an enthalpy, which we made from the first enthalpy of formation above and the elements' measured enthalpies of atomisation at 298 K", "source": "for the elements, McBride et al., NASA Glenn Coefficients for Calculating Thermodynamic Properties of Individual Species, 2002; Li, A Compendium of Geochemistry, 2000, Table I-2, mostly from the NBS tables of 1982", "remark": "Vibrations, and the free atoms' spin–orbit coupling, usually put such a value below the cohesive energy that is calculated without them, most of all with light or with heavy elements."}], "calculated": {"learned potentials": [{"method": "MACE-MPA-0 (a learned potential that was trained on PBE), at its own relaxed structure and not DFT's", "program": "UPET 0.3.1; MACE 0.3.16; ASE 3.30", "values": {"formation energy": -0.526}, "minus_measured": {"formation energy": -0.065}, "vCPU_hours": 0.3, "longest_run": "The learned potentials MACE-MPA-0, PET-MAD, PET-OMat and PET-OMATPES, relaxation in each (24 atoms): 45 s on 4 vCPUs (AMD EPYC)", "time_is_shared_with": ["PET-MAD", "PET-OMATPES", "PET-OMat"]}, {"method": "PET-MAD (a learned potential that was trained on r²SCAN), at its own relaxed structure and not DFT's", "program": "UPET 0.3.1; MACE 0.3.16; ASE 3.30", "values": {"formation energy": -0.57}, "minus_measured": {"formation energy": -0.109}, "vCPU_hours": 0.3, "longest_run": "The learned potentials MACE-MPA-0, PET-MAD, PET-OMat and PET-OMATPES, relaxation in each (24 atoms): 45 s on 4 vCPUs (AMD EPYC)", "time_is_shared_with": ["PET-OMATPES", "PET-OMat", "MACE-MPA-0"]}, {"method": "PET-OMat (a learned potential that was trained on PBE), at its own relaxed structure and not DFT's", "program": "UPET 0.3.1; MACE 0.3.16; ASE 3.30", "values": {"formation energy": -0.498}, "minus_measured": {"formation energy": -0.037}, "vCPU_hours": 0.3, "longest_run": "The learned potentials MACE-MPA-0, PET-MAD, PET-OMat and PET-OMATPES, relaxation in each (24 atoms): 45 s on 4 vCPUs (AMD EPYC)", "time_is_shared_with": ["PET-MAD", "PET-OMATPES", "MACE-MPA-0"]}, {"method": "PET-OMATPES (a learned potential that was trained on r²SCAN), at its own relaxed structure and not DFT's", "program": "UPET 0.3.1; MACE 0.3.16; ASE 3.30", "values": {"formation energy": -0.555}, "minus_measured": {"formation energy": -0.094}, "vCPU_hours": 0.3, "longest_run": "The learned potentials MACE-MPA-0, PET-MAD, PET-OMat and PET-OMATPES, relaxation in each (24 atoms): 45 s on 4 vCPUs (AMD EPYC)", "time_is_shared_with": ["PET-MAD", "PET-OMat", "MACE-MPA-0"]}], "the local density approximation": [{"method": "LDA", "program": "our DFT code", "notes": ["Its PAW files were made for PBE, and in tests two programs' LDA formation energies typically differed by 0.01 eV per atom, and by 0.02 in oxides."], "values": {"formation energy": -0.536}, "minus_measured": {"formation energy": -0.075}, "volume_above_measured_percent": -6.3, "vCPU_hours": 0.083, "longest_run": "Our DFT code, LDA single point (4 atoms, 1,024 k-points, spin-polarised, light settings): 12 s on 4 vCPUs (Intel Xeon)"}], "GGAs": [{"method": "AM05", "program": "VASP 6.6.1", "values": {"formation energy": -0.456}, "minus_measured": {"formation energy": 0.005}, "volume_above_measured_percent": -3.5}, {"method": "BLYP", "program": "our DFT code", "values": {"formation energy": -0.648}, "minus_measured": {"formation energy": -0.187}, "volume_above_measured_percent": 4.5, "vCPU_hours": 0.1, "longest_run": "Our DFT code, BLYP single point (4 atoms, 1,024 k-points, spin-polarised, light settings): 23 s on 4 vCPUs (Intel Xeon)"}, {"method": "PBE", "program": "VASP 6.6.1", "values": {"formation energy": -0.51}, "minus_measured": {"formation energy": -0.049}, "volume_above_measured_percent": 0.7}, {"method": "PBE", "program": "our DFT code", "values": {"formation energy": -0.51}, "minus_measured": {"formation energy": -0.049}, "volume_above_measured_percent": 0.7, "vCPU_hours": 0.091, "longest_run": "Our DFT code, PBE single point (4 atoms, 1,024 k-points, spin-polarised, light settings): 19 s on 4 vCPUs (Intel Xeon)"}, {"method": "PBEsol", "program": "our DFT code", "values": {"formation energy": -0.494}, "minus_measured": {"formation energy": -0.033}, "volume_above_measured_percent": -3.4, "vCPU_hours": 0.11, "longest_run": "Our DFT code, PBEsol single point (4 atoms, 1,024 k-points, spin-polarised, light settings): 20 s on 4 vCPUs (Intel Xeon)"}, {"method": "PBEsol", "program": "VASP 6.6.1", "values": {"formation energy": -0.494}, "minus_measured": {"formation energy": -0.033}, "volume_above_measured_percent": -3.3}, {"method": "revPBE", "program": "our DFT code", "values": {"formation energy": -0.494}, "minus_measured": {"formation energy": -0.033}, "volume_above_measured_percent": 2.6, "vCPU_hours": 0.13, "longest_run": "Our DFT code, revPBE single point (4 atoms, 1,024 k-points, spin-polarised, light settings): 29 s on 4 vCPUs (Intel Xeon)", "notes_on_the_results": {"notes": ["Its formation energy is from hcp Sc (space group P6_3/mmc, ferromagnetic in revPBE, unlike the real metal) and hcp Ru (space group P6_3/mmc)."]}}, {"method": "RPBE", "program": "our DFT code", "values": {"formation energy": -0.488}, "minus_measured": {"formation energy": -0.027}, "volume_above_measured_percent": 3.3, "vCPU_hours": 0.11, "longest_run": "Our DFT code, RPBE single point (4 atoms, 1,024 k-points, spin-polarised, light settings): 21 s on 4 vCPUs (Intel Xeon)", "notes_on_the_results": {"notes": ["Its formation energy is from hcp Sc (space group P6_3/mmc, ferromagnetic in RPBE, unlike the real metal) and hcp Ru (space group P6_3/mmc)."]}}], "GGAs with dispersion forces": [{"method": "BEEF-vdW", "program": "VASP 6.6.1", "values": {"formation energy": -0.562}, "minus_measured": {"formation energy": -0.101}, "volume_above_measured_percent": 1.3, "notes_on_the_results": {"notes": ["Its formation energy is from hcp Sc (space group P6_3/mmc, ferromagnetic in BEEF-vdW, unlike the real metal) and hcp Ru (space group P6_3/mmc)."]}}, {"method": "optB86b-vdW", "program": "VASP 6.6.1", "values": {"formation energy": -0.547}, "minus_measured": {"formation energy": -0.086}, "volume_above_measured_percent": -1.8}, {"method": "optB88-vdW", "program": "VASP 6.6.1", "values": {"formation energy": -0.606}, "minus_measured": {"formation energy": -0.145}, "volume_above_measured_percent": -0.4}, {"method": "PBE+D3", "program": "our DFT code", "values": {"formation energy": -0.55}, "minus_measured": {"formation energy": -0.089}, "volume_above_measured_percent": -3.1, "vCPU_hours": 0.097, "longest_run": "Our DFT code, PBE+D3 single point (4 atoms, 1,024 k-points, spin-polarised, light settings): 14 s on 4 vCPUs (Intel Xeon)"}, {"method": "rev-vdW-DF2", "program": "VASP 6.6.1", "values": {"formation energy": -0.547}, "minus_measured": {"formation energy": -0.086}, "volume_above_measured_percent": -1.6}, {"method": "revPBE+D3", "program": "our DFT code", "values": {"formation energy": -0.569}, "minus_measured": {"formation energy": -0.108}, "volume_above_measured_percent": -4.7, "vCPU_hours": 0.093, "longest_run": "Our DFT code, revPBE+D3 single point (4 atoms, 1,024 k-points, spin-polarised, light settings): 16 s on 4 vCPUs (Intel Xeon)"}, {"method": "rVV10", "program": "VASP 6.6.1", "values": {"formation energy": -0.554}, "minus_measured": {"formation energy": -0.093}, "volume_above_measured_percent": 2.4}, {"method": "vdW-DF-cx", "program": "VASP 6.6.1", "values": {"formation energy": -0.524}, "minus_measured": {"formation energy": -0.063}, "volume_above_measured_percent": -3.0}, {"method": "vdW-DF2", "program": "VASP 6.6.1", "values": {"formation energy": -0.669}, "minus_measured": {"formation energy": -0.208}, "volume_above_measured_percent": 6.9}, {"method": "vdW-DF3-opt2", "program": "VASP 6.6.1", "values": {"formation energy": -0.549}, "minus_measured": {"formation energy": -0.088}, "volume_above_measured_percent": -2.0}, {"method": "BEEF-vdW, with its ensemble's spread", "program": "VASP 6.6.1", "relaxed_again_from": "r²SCAN", "uncertainty_of_the_calculation": {"formation energy": 0.17}, "values": {"formation energy": -0.562}, "minus_measured": {"formation energy": -0.101}}], "meta-GGAs": [{"method": "LAK", "program": "VASP 6.6.1", "values": {"formation energy": -0.599}, "minus_measured": {"formation energy": -0.138}, "volume_above_measured_percent": 3.7, "notes_on_the_results": {"notes": ["Its formation energy is from hcp Sc (space group P6_3/mmc, ferromagnetic in LAK, unlike the real metal) and hcp Ru (space group P6_3/mmc)."]}}, {"method": "MS2", "program": "VASP 6.6.1", "values": {"formation energy": -0.511}, "minus_measured": {"formation energy": -0.05}, "volume_above_measured_percent": -1.0, "notes_on_the_results": {"notes": ["Its formation energy is from hcp Sc (space group P6_3/mmc, ferromagnetic in MS2, unlike the real metal) and hcp Ru (space group P6_3/mmc)."]}}, {"method": "revTPSS", "program": "VASP 6.6.1", "notes": ["In our tests this functional took one or more elements, which it isn't run on, to energies that seem too low by over 0.1 eV per atom. A compound could do the same."], "values": {"formation energy": -0.48}, "minus_measured": {"formation energy": -0.019}, "volume_above_measured_percent": -2.3}, {"method": "r²SCAN", "program": "our DFT code", "values": {"formation energy": -0.559, "cohesive energy": 5.72}, "minus_measured": {"formation energy": -0.098, "cohesive energy": -0.03}, "volume_above_measured_percent": -0.9, "vCPU_hours": 0.12, "longest_run": "Our DFT code, r²SCAN single point (4 atoms, 1,024 k-points, spin-polarised, light settings): 30 s on 4 vCPUs (AMD EPYC)", "notes_on_the_results": {"notes": ["Its formation energy is from hcp Sc (space group P6_3/mmc, ferromagnetic in r²SCAN, unlike the real metal; the moments lower it by about 40 meV per atom) and hcp Ru (space group P6_3/mmc)."]}}, {"method": "r²SCAN", "program": "VASP 6.6.1", "values": {"formation energy": -0.559, "cohesive energy": 5.71}, "minus_measured": {"formation energy": -0.098, "cohesive energy": -0.04}, "volume_above_measured_percent": -0.9, "notes_on_the_results": {"notes": ["Its formation energy is from hcp Sc (space group P6_3/mmc, ferromagnetic in r²SCAN, unlike the real metal; the moments lower it by about 40 meV per atom) and hcp Ru (space group P6_3/mmc)."]}}, {"method": "r²SCAN", "program": "ABINIT 10.8.3", "values": {"formation energy": -0.573}, "minus_measured": {"formation energy": -0.112}, "volume_above_measured_percent": -0.6, "notes_on_the_results": {"notes": ["Its formation energy is from hcp Sc (space group P6_3/mmc, ferromagnetic in r²SCAN, unlike the real metal; the moments lower it by about 40 meV per atom) and hcp Ru (space group P6_3/mmc)."]}}, {"method": "r²SCAN+D3", "program": "our DFT code", "values": {"formation energy": -0.58}, "minus_measured": {"formation energy": -0.119}, "volume_above_measured_percent": -2.6, "vCPU_hours": 0.087, "longest_run": "Our DFT code, r²SCAN+D3 single point (4 atoms, 1,024 k-points, spin-polarised, light settings): 17 s on 4 vCPUs (AMD EPYC)", "notes_on_the_results": {"notes": ["Its formation energy is from hcp Sc (space group P6_3/mmc, ferromagnetic in r²SCAN+D3, unlike the real metal; the moments lower it by about 40 meV per atom) and hcp Ru (space group P6_3/mmc)."]}}, {"method": "r²SCAN+D4", "program": "our DFT code", "values": {"formation energy": -0.567}, "minus_measured": {"formation energy": -0.106}, "volume_above_measured_percent": -1.7, "vCPU_hours": 0.098, "longest_run": "Our DFT code, r²SCAN+D4 single point (4 atoms, 1,024 k-points, spin-polarised, light settings): 18 s on 4 vCPUs (AMD EPYC)", "notes_on_the_results": {"notes": ["Its formation energy is from hcp Sc (space group P6_3/mmc, ferromagnetic in r²SCAN+D4, unlike the real metal; the moments lower it by about 40 meV per atom) and hcp Ru (space group P6_3/mmc)."]}}, {"method": "r²SCAN+rVV10", "program": "our DFT code", "values": {"formation energy": -0.549, "cohesive energy": 6.0}, "minus_measured": {"formation energy": -0.088, "cohesive energy": 0.25}, "volume_above_measured_percent": -1.9, "vCPU_hours": 0.12, "longest_run": "Our DFT code, r²SCAN+rVV10 single point (4 atoms, 1,024 k-points, spin-polarised, light settings): 19 s on 4 vCPUs (Intel Xeon)", "notes_on_the_results": {"notes": ["Its formation energy is from hcp Sc (space group P6_3/mmc, ferromagnetic in r²SCAN+rVV10, unlike the real metal; the moments lower it by about 40 meV per atom) and hcp Ru (space group P6_3/mmc)."]}}, {"method": "SCAN", "program": "VASP 6.6.1", "values": {"formation energy": -0.613}, "minus_measured": {"formation energy": -0.152}, "volume_above_measured_percent": -1.5, "notes_on_the_results": {"notes": ["Its formation energy is from hcp Sc (space group P6_3/mmc, ferromagnetic in SCAN, unlike the real metal) and hcp Ru (space group P6_3/mmc)."]}}], "hybrid functionals": [{"method": "B3LYP", "program": "our DFT code", "values": {"formation energy": -0.816}, "minus_measured": {"formation energy": -0.355}, "volume_above_measured_percent": 1.7, "vCPU_hours": 11, "longest_run": "Our DFT code, B3LYP single point, with its SCF unconverged (2 atoms, 1,372 k-points, spin-polarised): 17 min on 16 vCPUs (Intel Xeon)", "notes_on_the_results": {"notes": ["Its formation energy is from hcp Sc (space group P6_3/mmc, ferromagnetic in the lowest state that our search found in B3LYP, unlike the real metal) and hcp Ru (space group P6_3/mmc)."]}}, {"method": "HSE06", "program": "our DFT code", "values": {"formation energy": -0.673}, "minus_measured": {"formation energy": -0.212}, "volume_above_measured_percent": -1.4, "vCPU_hours": 1.0, "longest_run": "Our DFT code, HSE06 relaxation (2 atoms, 1,372 k-points, 4 steps): 68 s on 16 vCPUs (AMD EPYC)", "notes_on_the_results": {"notes": ["Its formation energy is from hcp Sc (space group P6_3/mmc, ferromagnetic in the lowest state that our search found in HSE06, unlike the real metal; the moments lower it by about 60 meV per atom) and hcp Ru (space group P6_3/mmc)."]}}, {"method": "HSE06", "program": "VASP 6.6.1", "values": {"formation energy": -0.66}, "minus_measured": {"formation energy": -0.199}, "volume_above_measured_percent": -1.5, "notes_on_the_results": {"notes": ["Its formation energy is from hcp Sc (space group P6_3/mmc, ferromagnetic in the lowest state that our search found in HSE06, unlike the real metal; the moments lower it by about 60 meV per atom) and hcp Ru (space group P6_3/mmc)."]}}, {"method": "HSE06+D3", "program": "our DFT code", "values": {"formation energy": -0.743}, "minus_measured": {"formation energy": -0.282}, "volume_above_measured_percent": -6.2, "vCPU_hours": 1.3, "longest_run": "Our DFT code, HSE06+D3 relaxation (2 atoms, 1,372 k-points, 5 steps): 1.8 min on 16 vCPUs (Intel Xeon)", "notes_on_the_results": {"notes": ["Its formation energy is from hcp Sc (space group P6_3/mmc, ferromagnetic in the lowest state that our search found in HSE06+D3, unlike the real metal; the moments lower it by about 60 meV per atom) and hcp Ru (space group P6_3/mmc)."]}}, {"method": "HSEsol", "program": "our DFT code", "values": {"formation energy": -0.677}, "minus_measured": {"formation energy": -0.216}, "volume_above_measured_percent": -4.1, "vCPU_hours": 1.3, "longest_run": "Our DFT code, HSEsol single point (2 atoms, 1,372 k-points, spin-polarised): 2.1 min on 16 vCPUs (Intel Xeon)", "notes_on_the_results": {"notes": ["Its formation energy is from hcp Sc (space group P6_3/mmc, ferromagnetic in the lowest state that our search found in HSEsol, unlike the real metal) and hcp Ru (space group P6_3/mmc)."]}}, {"method": "PBE0", "program": "our DFT code", "values": {"formation energy": -0.687}, "minus_measured": {"formation energy": -0.226}, "volume_above_measured_percent": -1.4, "vCPU_hours": 1.7, "longest_run": "Our DFT code, PBE0 relaxation (2 atoms, 1,372 k-points, 4 steps): 3.1 min on 16 vCPUs (Intel Xeon)", "notes_on_the_results": {"notes": ["Its formation energy is from hcp Sc (space group P6_3/mmc, ferromagnetic in the lowest state that our search found in PBE0, unlike the real metal) and hcp Ru (space group P6_3/mmc)."]}}, {"method": "r²SCAN0", "program": "our DFT code", "values": {"formation energy": -0.737}, "minus_measured": {"formation energy": -0.276}, "volume_above_measured_percent": -1.9, "vCPU_hours": 1.5, "longest_run": "Our DFT code, r²SCAN0 single point (2 atoms, 1,372 k-points, spin-polarised): 99 s on 16 vCPUs (AMD EPYC)", "notes_on_the_results": {"notes": ["Its formation energy is from hcp Sc (space group P6_3/mmc, ferromagnetic in the lowest state that our search found in r²SCAN0, unlike the real metal) and hcp Ru (space group P6_3/mmc)."]}}, {"method": "r²SCANh", "program": "our DFT code", "values": {"formation energy": -0.628}, "minus_measured": {"formation energy": -0.167}, "volume_above_measured_percent": -1.5, "vCPU_hours": 0.99, "longest_run": "Our DFT code, r²SCANh relaxation (2 atoms, 1,372 k-points, 4 steps): 77 s on 16 vCPUs (AMD EPYC)", "notes_on_the_results": {"notes": ["Its formation energy is from hcp Sc (space group P6_3/mmc, ferromagnetic in the lowest state that our search found in r²SCANh, unlike the real metal; the moments lower it by about 75 meV per atom) and hcp Ru (space group P6_3/mmc)."]}}], "the RPA": [{"method": "RPA", "program": "VASP 6.6.1", "structure_from": "r²SCAN", "uncertainty_of_the_calculation": {"formation energy": 0.03, "cohesive energy": 0.19}, "notes": ["The RPA's orbitals, r²SCAN's and not PBEsol's, were chosen here partly because they matched measured energies and volumes slightly better, in tests that may have included this crystal."], "values": {"formation energy": -0.53, "cohesive energy": 5.79}, "minus_measured": {"formation energy": -0.07, "cohesive energy": 0.04}}]}, "without_a_value": [{"methods": ["r²SCAN-L in VASP"], "why": "Our set-up doesn't run it."}, {"methods": ["OFR2 in VASP"], "why": "Our set-up doesn't run it."}, {"methods": ["AFQMC on cohesion, on r²SCAN in our DFT code"], "why": "Our set-up doesn't run it: As it's set up here, AFQMC walks closed shells at one k-point, so it takes only an insulator without moments, and this crystal isn't one."}, {"methods": ["diffusion Monte Carlo on cohesion, on r²SCAN in our DFT code"], "why": "Our set-up doesn't run it: As it's set up here, diffusion Monte Carlo takes only an insulator without moments, and this crystal isn't one."}]}